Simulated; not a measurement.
{"formula": "KN3", "space_group": "I4/mcm", "property": "cell", "units": {"volume": "Å³ per atom", "a": "Å", "c": "Å"}, "notes": ["The measured volume is a single paper's, mostly at room temperature, and other papers' can differ from it by 1 or 2%.", "A calculated cell leaves out zero-point and thermal expansion, unless its method names them.", "The starting structure is a measured one from the Crystallography Open Database, with 8 atoms in the primitive cell.", "A method without structure_from relaxed the crystal itself. Its time sums all of its runs on this crystal, with any search of magnetic orders. A method with structure_from starts from that ground state, whose runs its time leaves out, and so does one with relaxed_again_from, which then relaxes the crystal by its own method. Runs on elements and free atoms, which many crystals share, are mostly left out too. Machines differ, so like runs' times can differ severalfold. K-points are counted before symmetry."], "measured": [{"quantity": "volume", "value": 16.38, "conditions": "at an unlisted temperature", "source": "Frevel, Journal of the American Chemical Society, 1936; COD 1010391", "remark": "Cells that old were often given in kX units, and so may be 0.2% too short."}, {"quantity": "a", "value": 6.094, "conditions": "at an unlisted temperature", "source": "Frevel, Journal of the American Chemical Society, 1936; COD 1010391"}, {"quantity": "c", "value": 7.056, "conditions": "at an unlisted temperature", "source": "Frevel, Journal of the American Chemical Society, 1936; COD 1010391"}], "calculated": {"the local density approximation": [{"method": "LDA", "program": "dft", "values": {"volume": 14.72, "a": 5.91, "c": 6.741}, "minus_measured": {"volume": -1.66, "a": -0.184, "c": -0.315}, "volume_above_measured_percent": -10.1, "vCPU_hours": 0.019, "longest_run": "LDA relaxation (8 atoms, 72 k-points, 6 steps): 8 s on 4 vCPUs (AMD EPYC)"}], "GGAs": [{"method": "BLYP", "program": "dft", "values": {"volume": 18.14, "a": 6.278, "c": 7.363}, "minus_measured": {"volume": 1.76, "a": 0.184, "c": 0.307}, "volume_above_measured_percent": 10.7, "vCPU_hours": 0.022, "longest_run": "BLYP relaxation (8 atoms, 4×4×4 k-mesh, 7 steps): 6 s on 4 vCPUs (AMD EPYC)"}, {"method": "PBE", "program": "dft", "values": {"volume": 17.47, "a": 6.208, "c": 7.254}, "minus_measured": {"volume": 1.09, "a": 0.114, "c": 0.198}, "volume_above_measured_percent": 6.7, "vCPU_hours": 0.013, "longest_run": "PBE single point (8 atoms, 4×4×4 k-mesh, spin-polarised): 4 s on 4 vCPUs (AMD EPYC)"}, {"method": "PBEsol", "program": "dft", "values": {"volume": 16.19, "a": 6.065, "c": 7.044}, "minus_measured": {"volume": -0.19, "a": -0.029, "c": -0.012}, "volume_above_measured_percent": -1.1, "vCPU_hours": 0.016, "longest_run": "PBEsol single point (8 atoms, 4×4×4 k-mesh, spin-polarised): 5 s on 4 vCPUs (AMD EPYC)"}, {"method": "revPBE", "program": "dft", "values": {"volume": 19.17, "a": 6.382, "c": 7.532}, "minus_measured": {"volume": 2.79, "a": 0.288, "c": 0.476}, "volume_above_measured_percent": 17.1, "vCPU_hours": 0.019, "longest_run": "revPBE relaxation (8 atoms, 4×4×4 k-mesh, 7 steps): 6 s on 4 vCPUs (AMD EPYC)"}, {"method": "RPBE", "program": "dft", "values": {"volume": 19.47, "a": 6.416, "c": 7.568}, "minus_measured": {"volume": 3.09, "a": 0.322, "c": 0.512}, "volume_above_measured_percent": 18.9, "vCPU_hours": 0.027, "longest_run": "RPBE relaxation (8 atoms, 4×4×4 k-mesh, 7 steps): 12 s on 4 vCPUs (AMD EPYC)"}], "GGAs with dispersion forces": [{"method": "PBE+D3", "program": "dft", "values": {"volume": 16.48, "a": 6.112, "c": 7.059}, "minus_measured": {"volume": 0.1, "a": 0.018, "c": 0.003}, "volume_above_measured_percent": 0.7, "vCPU_hours": 0.019, "longest_run": "PBE+D3 relaxation (8 atoms, 4×4×4 k-mesh, 4 steps): 6 s on 4 vCPUs (AMD EPYC)"}, {"method": "revPBE+D3", "program": "dft", "values": {"volume": 17.01, "a": 6.168, "c": 7.152}, "minus_measured": {"volume": 0.63, "a": 0.074, "c": 0.096}, "volume_above_measured_percent": 3.8, "vCPU_hours": 0.024, "longest_run": "revPBE+D3 relaxation (8 atoms, 4×4×4 k-mesh, 5 steps): 9 s on 4 vCPUs (AMD EPYC)"}], "meta-GGAs": [{"method": "r²SCAN", "program": "dft", "values": {"volume": 16.32, "a": 6.101, "c": 7.015}, "minus_measured": {"volume": -0.06, "a": 0.007, "c": -0.041}, "volume_above_measured_percent": -0.3, "vCPU_hours": 0.028, "longest_run": "r²SCAN relaxation (8 atoms, 4×4×4 k-mesh, 4 steps): 9 s on 4 vCPUs (AMD EPYC)"}, {"method": "r²SCAN+D3", "program": "dft", "values": {"volume": 15.91, "a": 6.066, "c": 6.92}, "minus_measured": {"volume": -0.47, "a": -0.028, "c": -0.136}, "volume_above_measured_percent": -2.8, "vCPU_hours": 0.028, "longest_run": "r²SCAN+D3 single point (8 atoms, 4×4×4 k-mesh, spin-polarised): 9 s on 4 vCPUs (Intel Xeon)"}, {"method": "r²SCAN+D4", "program": "dft", "values": {"volume": 16.05, "a": 6.073, "c": 6.962}, "minus_measured": {"volume": -0.33, "a": -0.021, "c": -0.094}, "volume_above_measured_percent": -2.0, "vCPU_hours": 0.029, "longest_run": "r²SCAN+D4 relaxation (8 atoms, 4×4×4 k-mesh, 4 steps): 14 s on 4 vCPUs (AMD EPYC)"}, {"method": "r²SCAN+rVV10", "program": "dft", "values": {"volume": 15.78, "a": 6.054, "c": 6.889}, "minus_measured": {"volume": -0.6, "a": -0.04, "c": -0.167}, "volume_above_measured_percent": -3.7, "vCPU_hours": 0.048, "longest_run": "r²SCAN+rVV10 relaxation (8 atoms, 4×4×4 k-mesh, 5 steps): 21 s on 4 vCPUs (Intel Xeon)"}], "hybrid functionals": [{"method": "B3LYP", "program": "dft", "values": {"volume": 17.46, "a": 6.211, "c": 7.241}, "minus_measured": {"volume": 1.08, "a": 0.117, "c": 0.185}, "volume_above_measured_percent": 6.6, "vCPU_hours": 0.23, "longest_run": "B3LYP single point with band energies (8 atoms, 45 k-points, bands at 4 k-points): 29 s on 16 vCPUs (AMD EPYC)"}, {"method": "HSE06", "program": "dft", "values": {"volume": 17.02, "a": 6.16, "c": 7.178}, "minus_measured": {"volume": 0.64, "a": 0.066, "c": 0.122}, "volume_above_measured_percent": 3.9, "vCPU_hours": 0.22, "longest_run": "HSE06 relaxation (8 atoms, 3×3×3 k-mesh, 4 steps): 29 s on 16 vCPUs (AMD EPYC)"}, {"method": "HSE06+D3", "program": "dft", "values": {"volume": 15.95, "a": 6.056, "c": 6.959}, "minus_measured": {"volume": -0.43, "a": -0.038, "c": -0.097}, "volume_above_measured_percent": -2.6, "vCPU_hours": 0.15, "longest_run": "r²SCAN+rVV10 relaxation (8 atoms, 4×4×4 k-mesh, 5 steps): 21 s on 4 vCPUs (Intel Xeon)"}, {"method": "HSEsol", "program": "dft", "values": {"volume": 16.08, "a": 6.051, "c": 7.026}, "minus_measured": {"volume": -0.3, "a": -0.043, "c": -0.03}, "volume_above_measured_percent": -1.8, "vCPU_hours": 0.17, "longest_run": "HSEsol single point with band energies (8 atoms, 45 k-points, bands at 4 k-points): 19 s on 16 vCPUs (AMD EPYC)"}, {"method": "PBE0", "program": "dft", "values": {"volume": 16.98, "a": 6.156, "c": 7.172}, "minus_measured": {"volume": 0.6, "a": 0.062, "c": 0.116}, "volume_above_measured_percent": 3.7, "vCPU_hours": 0.17, "longest_run": "PBE0 single point with band energies (8 atoms, 45 k-points, bands at 4 k-points): 19 s on 16 vCPUs (AMD EPYC)"}, {"method": "r²SCAN0", "program": "dft", "values": {"volume": 16.18, "a": 6.079, "c": 7.007}, "minus_measured": {"volume": -0.2, "a": -0.015, "c": -0.049}, "volume_above_measured_percent": -1.2, "vCPU_hours": 0.19, "longest_run": "r²SCAN0 single point with band energies (8 atoms, 45 k-points, bands at 4 k-points): 21 s on 16 vCPUs (AMD EPYC)"}, {"method": "r²SCANh", "program": "dft", "values": {"volume": 16.27, "a": 6.092, "c": 7.012}, "minus_measured": {"volume": -0.11, "a": -0.002, "c": -0.044}, "volume_above_measured_percent": -0.7, "vCPU_hours": 0.13, "longest_run": "r²SCANh single point with band energies (8 atoms, 45 k-points, bands at 4 k-points): 11 s on 16 vCPUs (AMD EPYC)"}]}}